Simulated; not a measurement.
{"formula": "YAg", "space_group": "Pm-3m", "property": "formation and cohesive energy", "units": {"formation energy": "eV per atom", "cohesive energy": "eV per atom"}, "notes": ["A measured enthalpy of formation is usually for about 298 K, and from the elements in their standard states. It includes zero-point motion and the heat that the compound and its elements take up from 0 K, which a calculated formation energy leaves out.", "The measured volume is a single paper's, mostly at room temperature, and other papers' can differ from it by 1 or 2%.", "The starting structure is a measured one from the Crystallography Open Database, with 2 atoms in the primitive cell.", "A method without structure_from relaxed the crystal itself. Its time sums all of its runs on this crystal, with any search of magnetic orders. A method with structure_from starts from that ground state, whose runs its time leaves out, and so does one with relaxed_again_from, which then relaxes the crystal by its own method. Runs on elements and free atoms, which many crystals share, are mostly left out too. Machines differ, so like runs' times can differ severalfold. K-points are counted before symmetry."], "measured": [{"quantity": "enthalpy of formation", "value": -0.278, "conditions": "give or take 0.033, taken here to be of the form with space group Pm-3m", "source": "quoted by Nepal et al., arXiv:2007.11150, 2020"}, {"quantity": "cohesive energy", "value": 3.94, "conditions": "as an enthalpy, which we made from the first enthalpy of formation above and the elements' measured enthalpies of atomisation at 298 K", "source": "for the elements, Li, A Compendium of Geochemistry, 2000, Table I-2, mostly from the NBS tables of 1982; Cox et al., CODATA Key Values for Thermodynamics, 1989", "remark": "Vibrations, and the free atoms' spin–orbit coupling, usually put such a value below the cohesive energy that is calculated without them, most of all with light or with heavy elements."}], "calculated": {"learned potentials": [{"method": "MACE-MPA-0 (a learned potential that was trained on PBE), at its own relaxed structure and not DFT's", "program": "UPET 0.3.1; MACE 0.3.16; ASE 3.30", "values": {"formation energy": -0.348}, "minus_measured": {"formation energy": -0.07}, "vCPU_hours": 0.36, "longest_run": "The learned potentials MACE-MPA-0, PET-MAD, PET-OMat and PET-OMATPES, relaxation in each (34 atoms): 30 s on 4 vCPUs (AMD EPYC)", "time_is_shared_with": ["PET-MAD", "PET-OMATPES", "PET-OMat"]}, {"method": "PET-MAD (a learned potential that was trained on r²SCAN), at its own relaxed structure and not DFT's", "program": "UPET 0.3.1; MACE 0.3.16; ASE 3.30", "values": {"formation energy": -0.331}, "minus_measured": {"formation energy": -0.053}, "vCPU_hours": 0.36, "longest_run": "The learned potentials MACE-MPA-0, PET-MAD, PET-OMat and PET-OMATPES, relaxation in each (34 atoms): 30 s on 4 vCPUs (AMD EPYC)", "time_is_shared_with": ["PET-OMATPES", "PET-OMat", "MACE-MPA-0"]}, {"method": "PET-OMat (a learned potential that was trained on PBE), at its own relaxed structure and not DFT's", "program": "UPET 0.3.1; MACE 0.3.16; ASE 3.30", "values": {"formation energy": -0.353}, "minus_measured": {"formation energy": -0.075}, "vCPU_hours": 0.36, "longest_run": "The learned potentials MACE-MPA-0, PET-MAD, PET-OMat and PET-OMATPES, relaxation in each (34 atoms): 30 s on 4 vCPUs (AMD EPYC)", "time_is_shared_with": ["PET-MAD", "PET-OMATPES", "MACE-MPA-0"]}, {"method": "PET-OMATPES (a learned potential that was trained on r²SCAN), at its own relaxed structure and not DFT's", "program": "UPET 0.3.1; MACE 0.3.16; ASE 3.30", "values": {"formation energy": -0.342}, "minus_measured": {"formation energy": -0.064}, "vCPU_hours": 0.36, "longest_run": "The learned potentials MACE-MPA-0, PET-MAD, PET-OMat and PET-OMATPES, relaxation in each (34 atoms): 30 s on 4 vCPUs (AMD EPYC)", "time_is_shared_with": ["PET-MAD", "PET-OMat", "MACE-MPA-0"]}], "the local density approximation": [{"method": "LDA", "program": "our DFT code", "notes": ["Its PAW files were made for PBE, and in tests two programs' LDA formation energies typically differed by 0.01 eV per atom, and by 0.02 in oxides."], "values": {"formation energy": -0.367}, "minus_measured": {"formation energy": -0.089}, "volume_above_measured_percent": -5.8, "vCPU_hours": 0.047, "longest_run": "Our DFT code, LDA relaxation (2 atoms, 2,048 k-points, 5 steps): 8 s on 4 vCPUs (Intel Xeon)"}], "GGAs": [{"method": "BLYP", "program": "our DFT code", "values": {"formation energy": -0.419}, "minus_measured": {"formation energy": -0.141}, "volume_above_measured_percent": 7.2, "vCPU_hours": 0.044, "longest_run": "Our DFT code, BLYP relaxation (2 atoms, 4,394 k-points, 4 steps): 8 s on 4 vCPUs (Intel Xeon)"}, {"method": "PBE", "program": "VASP 6.6.1", "values": {"formation energy": -0.35}, "minus_measured": {"formation energy": -0.072}, "volume_above_measured_percent": 2.9}, {"method": "PBE", "program": "our DFT code", "values": {"formation energy": -0.351}, "minus_measured": {"formation energy": -0.073}, "volume_above_measured_percent": 2.9, "vCPU_hours": 0.034, "longest_run": "Our DFT code, PBE single point (4 atoms, 512 k-points, spin-polarised, light settings): 8 s on 4 vCPUs (Intel Xeon)"}, {"method": "PBEsol", "program": "our DFT code", "values": {"formation energy": -0.35}, "minus_measured": {"formation energy": -0.072}, "volume_above_measured_percent": -2.2, "vCPU_hours": 0.041, "longest_run": "Our DFT code, PBEsol relaxation (2 atoms, 4,394 k-points, 3 steps): 6 s on 4 vCPUs (Intel Xeon)"}, {"method": "PBEsol", "program": "VASP 6.6.1", "values": {"formation energy": -0.351}, "minus_measured": {"formation energy": -0.073}, "volume_above_measured_percent": -2.2}, {"method": "revPBE", "program": "our DFT code", "values": {"formation energy": -0.34}, "minus_measured": {"formation energy": -0.062}, "volume_above_measured_percent": 5.5, "vCPU_hours": 0.031, "longest_run": "Our DFT code, revPBE relaxation (2 atoms, 4,394 k-points, 4 steps): 5 s on 4 vCPUs (AMD EPYC)"}, {"method": "RPBE", "program": "our DFT code", "values": {"formation energy": -0.336}, "minus_measured": {"formation energy": -0.058}, "volume_above_measured_percent": 6.6, "vCPU_hours": 0.046, "longest_run": "Our DFT code, RPBE relaxation (2 atoms, 4,394 k-points, 4 steps): 11 s on 4 vCPUs (Intel Xeon)"}], "GGAs with dispersion forces": [{"method": "BEEF-vdW", "program": "VASP 6.6.1", "values": {"formation energy": -0.325}, "minus_measured": {"formation energy": -0.047}, "volume_above_measured_percent": 4.8}, {"method": "optB86b-vdW", "program": "VASP 6.6.1", "values": {"formation energy": -0.368}, "minus_measured": {"formation energy": -0.09}, "volume_above_measured_percent": -0.5}, {"method": "PBE+D3", "program": "our DFT code", "values": {"formation energy": -0.335}, "minus_measured": {"formation energy": -0.057}, "volume_above_measured_percent": -1.5, "vCPU_hours": 0.046, "longest_run": "Our DFT code, PBE+D3 single point (4 atoms, 864 k-points, spin-polarised, light settings): 12 s on 4 vCPUs (Intel Xeon)"}, {"method": "rev-vdW-DF2", "program": "VASP 6.6.1", "values": {"formation energy": -0.376}, "minus_measured": {"formation energy": -0.098}, "volume_above_measured_percent": 0.0}, {"method": "revPBE+D3", "program": "our DFT code", "values": {"formation energy": -0.302}, "minus_measured": {"formation energy": -0.024}, "volume_above_measured_percent": -2.8, "vCPU_hours": 0.043, "longest_run": "Our DFT code, revPBE+D3 single point (4 atoms, 864 k-points, spin-polarised, light settings): 10 s on 4 vCPUs (Intel Xeon)"}, {"method": "rVV10", "program": "VASP 6.6.1", "values": {"formation energy": -0.349}, "minus_measured": {"formation energy": -0.071}, "volume_above_measured_percent": 3.7}, {"method": "vdW-DF-cx", "program": "VASP 6.6.1", "values": {"formation energy": -0.365}, "minus_measured": {"formation energy": -0.087}, "volume_above_measured_percent": -1.8}, {"method": "vdW-DF2", "program": "VASP 6.6.1", "values": {"formation energy": -0.396}, "minus_measured": {"formation energy": -0.118}, "volume_above_measured_percent": 9.6}, {"method": "vdW-DF3-opt2", "program": "VASP 6.6.1", "values": {"formation energy": -0.377}, "minus_measured": {"formation energy": -0.099}, "volume_above_measured_percent": -0.5}, {"method": "BEEF-vdW, with its ensemble's spread", "program": "VASP 6.6.1", "relaxed_again_from": "r²SCAN", "uncertainty_of_the_calculation": {"formation energy": 0.11}, "values": {"formation energy": -0.323}, "minus_measured": {"formation energy": -0.045}}], "meta-GGAs": [{"method": "LAK", "program": "VASP 6.6.1", "notes": ["Its formation energy is from hcp Y (space group P6_3/mmc, ferromagnetic in LAK, unlike the real metal) and fcc Ag (space group Fm-3m)."], "values": {"formation energy": -0.179}, "minus_measured": {"formation energy": 0.099}, "volume_above_measured_percent": 8.4}, {"method": "MS2", "program": "VASP 6.6.1", "notes": ["Its formation energy is from hcp Y (space group P6_3/mmc, ferromagnetic in MS2, unlike the real metal) and fcc Ag (space group Fm-3m)."], "values": {"formation energy": -0.329}, "minus_measured": {"formation energy": -0.051}, "volume_above_measured_percent": 0.3}, {"method": "revTPSS", "program": "VASP 6.6.1", "notes": ["In our tests this functional took one or more elements, which it isn't run on, to energies that seem too low by over 0.1 eV per atom. A compound could do the same."], "values": {"formation energy": -0.306}, "minus_measured": {"formation energy": -0.028}, "volume_above_measured_percent": -0.7}, {"method": "r²SCAN", "program": "our DFT code", "notes": ["Its formation energy is from hcp Y (space group P6_3/mmc, ferromagnetic in r²SCAN, unlike the real metal; the moments lower it by about 40 meV per atom) and fcc Ag (space group Fm-3m)."], "values": {"formation energy": -0.323, "cohesive energy": 3.82}, "minus_measured": {"formation energy": -0.045, "cohesive energy": -0.12}, "volume_above_measured_percent": 1.3, "vCPU_hours": 0.069, "longest_run": "Our DFT code, r²SCAN single point (4 atoms, 512 k-points, spin-polarised, light settings): 12 s on 4 vCPUs (Intel Xeon)"}, {"method": "r²SCAN", "program": "VASP 6.6.1", "notes": ["Its formation energy is from hcp Y (space group P6_3/mmc, ferromagnetic in r²SCAN, unlike the real metal; the moments lower it by about 40 meV per atom) and fcc Ag (space group Fm-3m)."], "values": {"formation energy": -0.326, "cohesive energy": 3.83}, "minus_measured": {"formation energy": -0.048, "cohesive energy": -0.11}, "volume_above_measured_percent": 1.3}, {"method": "r²SCAN", "program": "ABINIT 10.8.3", "notes": ["Its formation energy is from hcp Y (space group P6_3/mmc, ferromagnetic in r²SCAN, unlike the real metal; the moments lower it by about 40 meV per atom) and fcc Ag (space group Fm-3m)."], "values": {"formation energy": -0.332}, "minus_measured": {"formation energy": -0.054}, "volume_above_measured_percent": 1.2}, {"method": "r²SCAN+D3", "program": "our DFT code", "notes": ["Its formation energy is from hcp Y (space group P6_3/mmc, ferromagnetic in r²SCAN+D3, unlike the real metal; the moments lower it by about 40 meV per atom) and fcc Ag (space group Fm-3m)."], "values": {"formation energy": -0.319}, "minus_measured": {"formation energy": -0.041}, "volume_above_measured_percent": -0.8, "vCPU_hours": 0.091, "longest_run": "Our DFT code, r²SCAN+D3 single point (4 atoms, 864 k-points, spin-polarised, light settings): 18 s on 4 vCPUs (Intel Xeon)"}, {"method": "r²SCAN+D4", "program": "our DFT code", "notes": ["Its formation energy is from hcp Y (space group P6_3/mmc, ferromagnetic in r²SCAN+D4, unlike the real metal; the moments lower it by about 40 meV per atom) and fcc Ag (space group Fm-3m)."], "values": {"formation energy": -0.313}, "minus_measured": {"formation energy": -0.035}, "volume_above_measured_percent": 0.2, "vCPU_hours": 0.076, "longest_run": "Our DFT code, r²SCAN+D4 single point (4 atoms, 512 k-points, spin-polarised, light settings): 14 s on 4 vCPUs (Intel Xeon)"}, {"method": "r²SCAN+rVV10", "program": "our DFT code", "notes": ["Its formation energy is from hcp Y (space group P6_3/mmc, ferromagnetic in r²SCAN+rVV10, unlike the real metal; the moments lower it by about 40 meV per atom) and fcc Ag (space group Fm-3m)."], "values": {"formation energy": -0.317, "cohesive energy": 4.07}, "minus_measured": {"formation energy": -0.039, "cohesive energy": 0.13}, "volume_above_measured_percent": -0.2, "vCPU_hours": 0.072, "longest_run": "Our DFT code, r²SCAN+rVV10 relaxation (2 atoms, 2,048 k-points, 5 steps): 12 s on 4 vCPUs (Intel Xeon)"}, {"method": "SCAN", "program": "VASP 6.6.1", "notes": ["Its formation energy is from hcp Y (space group P6_3/mmc, ferromagnetic in SCAN, unlike the real metal) and fcc Ag (space group Fm-3m)."], "values": {"formation energy": -0.409}, "minus_measured": {"formation energy": -0.131}, "volume_above_measured_percent": -0.2}], "hybrid functionals": [{"method": "B3LYP", "program": "our DFT code", "notes": ["Its formation energy is from hcp Y (space group P6_3/mmc, antiferromagnetic in the lowest state that our search found in B3LYP, unlike the real metal) and fcc Ag (space group Fm-3m)."], "values": {"formation energy": -0.403}, "minus_measured": {"formation energy": -0.125}, "volume_above_measured_percent": 6.0, "vCPU_hours": 1.3, "longest_run": "Our DFT code, B3LYP relaxation (2 atoms, 11×11×11 k-mesh, 4 steps): 4.5 min on 16 vCPUs (Intel Xeon)"}, {"method": "HSE06", "program": "our DFT code", "notes": ["Its formation energy is from hcp Y (space group P6_3/mmc, ferromagnetic in the lowest state that our search found in HSE06, unlike the real metal; the moments lower it by about 50 meV per atom) and fcc Ag (space group Fm-3m)."], "values": {"formation energy": -0.324}, "minus_measured": {"formation energy": -0.046}, "volume_above_measured_percent": 3.0, "vCPU_hours": 0.63, "longest_run": "Our DFT code, HSE06 relaxation (2 atoms, 11×11×11 k-mesh, 4 steps): 2.1 min on 16 vCPUs (Intel Xeon)"}, {"method": "HSE06", "program": "VASP 6.6.1", "notes": ["Its formation energy is from hcp Y (space group P6_3/mmc, ferromagnetic in the lowest state that our search found in HSE06, unlike the real metal; the moments lower it by about 50 meV per atom) and fcc Ag (space group Fm-3m)."], "values": {"formation energy": -0.319}, "minus_measured": {"formation energy": -0.041}, "volume_above_measured_percent": 2.8}, {"method": "HSE06+D3", "program": "our DFT code", "notes": ["Its formation energy is from hcp Y (space group P6_3/mmc, antiferromagnetic in the lowest state that our search found in HSE06+D3, unlike the real metal) and fcc Ag (space group Fm-3m)."], "values": {"formation energy": -0.333}, "minus_measured": {"formation energy": -0.055}, "volume_above_measured_percent": -3.3, "vCPU_hours": 0.66, "longest_run": "Our DFT code, HSE06+D3 relaxation (2 atoms, 11×11×11 k-mesh, 4 steps): 2.2 min on 16 vCPUs (Intel Xeon)"}, {"method": "HSEsol", "program": "our DFT code", "notes": ["Its formation energy is from hcp Y (space group P6_3/mmc, ferromagnetic in the lowest state that our search found in HSEsol, unlike the real metal) and fcc Ag (space group Fm-3m)."], "values": {"formation energy": -0.34}, "minus_measured": {"formation energy": -0.062}, "volume_above_measured_percent": -0.7, "vCPU_hours": 0.51, "longest_run": "Our DFT code, HSEsol relaxation (2 atoms, 11×11×11 k-mesh, 4 steps): 99 s on 16 vCPUs (Intel Xeon)"}, {"method": "PBE0", "program": "our DFT code", "notes": ["Its formation energy is from hcp Y (space group P6_3/mmc, ferromagnetic in the lowest state that our search found in PBE0, unlike the real metal) and fcc Ag (space group Fm-3m)."], "values": {"formation energy": -0.314}, "minus_measured": {"formation energy": -0.036}, "volume_above_measured_percent": 2.8, "vCPU_hours": 0.88, "longest_run": "Our DFT code, PBE0 relaxation (2 atoms, 11×11×11 k-mesh, 4 steps): 3.0 min on 16 vCPUs (Intel Xeon)"}, {"method": "r²SCAN0", "program": "our DFT code", "notes": ["Its formation energy is from hcp Y (space group P6_3/mmc, antiferromagnetic in the lowest state that our search found in r²SCAN0, unlike the real metal) and fcc Ag (space group Fm-3m)."], "values": {"formation energy": -0.299}, "minus_measured": {"formation energy": -0.021}, "volume_above_measured_percent": 1.9, "vCPU_hours": 0.73, "longest_run": "Our DFT code, r²SCAN0 relaxation (2 atoms, 11×11×11 k-mesh, 4 steps): 2.5 min on 16 vCPUs (AMD EPYC)"}, {"method": "r²SCANh", "program": "our DFT code", "notes": ["Its formation energy is from hcp Y (space group P6_3/mmc, ferromagnetic in the lowest state that our search found in r²SCANh, unlike the real metal; the moments lower it by about 75 meV per atom) and fcc Ag (space group Fm-3m)."], "values": {"formation energy": -0.314}, "minus_measured": {"formation energy": -0.036}, "volume_above_measured_percent": 1.6, "vCPU_hours": 0.39, "longest_run": "Our DFT code, r²SCANh relaxation (2 atoms, 11×11×11 k-mesh, 3 steps): 72 s on 16 vCPUs (Intel Xeon)"}], "the RPA": [{"method": "RPA", "program": "VASP 6.6.1", "structure_from": "r²SCAN", "uncertainty_of_the_calculation": {"formation energy": 0.03, "cohesive energy": 0.15}, "notes": ["The RPA's orbitals, r²SCAN's and not PBEsol's, were chosen here partly because they matched measured energies and volumes slightly better, in tests that may have included this crystal."], "values": {"formation energy": -0.3, "cohesive energy": 3.81}, "minus_measured": {"formation energy": -0.02, "cohesive energy": -0.13}}]}, "without_a_value": [{"methods": ["AM05 in VASP"], "why": "Our set-up doesn't run it."}, {"methods": ["optB88-vdW in VASP"], "why": "Our set-up doesn't run it."}, {"methods": ["r²SCAN-L in VASP"], "why": "Our set-up doesn't run it."}, {"methods": ["OFR2 in VASP"], "why": "Our set-up doesn't run it."}, {"methods": ["AFQMC on cohesion, on r²SCAN in our DFT code"], "why": "Our set-up doesn't run it: As it's set up here, AFQMC walks closed shells at one k-point, so it takes only an insulator without moments, and this crystal isn't one."}, {"methods": ["diffusion Monte Carlo on cohesion, on r²SCAN in our DFT code"], "why": "Our set-up doesn't run it: As it's set up here, diffusion Monte Carlo takes only an insulator without moments, and this crystal isn't one."}]}